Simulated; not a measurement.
{"formula": "UO2", "space_group": "Fm-3m", "property": "permittivity and refractive index", "units": {}, "notes": ["A static permittivity can change greatly with temperature where a phonon is soft.", "The starting structure is a measured one from the Crystallography Open Database, with 3 atoms in the primitive cell.", "Each ground state has the lowest of a few collinear magnetic orders, which needn't be the real crystal's.", "A method without structure_from relaxed the crystal itself. Its time sums all of its runs on this crystal, with any search of magnetic orders. A method with structure_from starts from that ground state, whose runs its time leaves out, and so does one with relaxed_again_from, which then relaxes the crystal by its own method. Runs on elements and free atoms, which many crystals share, are mostly left out too. Machines differ, so like runs' times can differ severalfold. K-points are counted before symmetry."], "measured": [{"quantity": "static permittivity", "value": 21.1, "conditions": "from the Lyddane–Sachs–Teller relation, at room temperature, by infrared ellipsometry, on a single crystal", "source": "Knight et al., Journal of Applied Physics, 2020"}, {"quantity": "electronic permittivity", "value": 5.1, "conditions": "at room temperature, by optical reflectivity, on a single crystal", "source": "quoted by Shi et al., arXiv:0911.3733, 2009"}], "calculated": {"hybrid functionals": [{"method": "r²SCAN+U with independent particles and HSE06's gap", "program": "dft", "structure_from": "r²SCAN+U", "calculation": "an absorption spectrum", "magnetic_order_of_its_ground_state": "antiferromagnetic", "values": {"electronic permittivity": 5.03}, "minus_measured": {"electronic permittivity": -0.07}, "vCPU_hours": 1.9, "longest_run": "r²SCAN+U single point with independent-particle optics (6 atoms, 500 k-points, 43 empty bands, spin-polarised): 12 min on 4 vCPUs (AMD EPYC)", "notes_on_the_results": {"notes": ["r²SCAN+U misplaces the f levels of uranium, so the transitions from or to them are unreliable."]}}]}, "notes_on_the_results": {"notes": ["The ground states with a U are in r²SCAN+U (U = 1 eV on uranium)."]}}